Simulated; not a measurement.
{"formula": "ZnS", "space_group": "P6_3mc", "property": "stiffness", "units": {"bulk modulus": "GPa", "isotropic shear modulus": "GPa", "isotropic Young's modulus": "GPa", "elastic constant C₁₁": "GPa", "elastic constant C₁₂": "GPa", "elastic constant C₁₃": "GPa", "elastic constant C₃₃": "GPa", "elastic constant C₄₄": "GPa", "elastic constant C₆₆": "GPa"}, "notes": ["Crystals usually soften as they warm, so a modulus that is measured at room temperature tends to lie below the true one at 0 K.", "The starting structure is a measured one from the Crystallography Open Database, with 4 atoms in the primitive cell.", "A method without structure_from relaxed the crystal itself. Its time sums all of its runs on this crystal, with any search of magnetic orders. A method with structure_from starts from that ground state, whose runs its time leaves out, and so does one with relaxed_again_from, which then relaxes the crystal by its own method. Runs on elements and free atoms, which many crystals share, are mostly left out too. Machines differ, so like runs' times can differ severalfold. K-points are counted before symmetry."], "measured": [{"quantity": "bulk modulus", "value": 76.4, "conditions": "from the elastic constants", "source": "assessed by Ulian et al., American Mineralogist, 2020"}, {"quantity": "isotropic shear modulus", "value": 33.3, "conditions": "from the elastic constants", "source": "assessed by Ulian et al., American Mineralogist, 2020"}, {"quantity": "isotropic Young's modulus", "value": 87.3, "conditions": "from the elastic constants", "source": "assessed by Ulian et al., American Mineralogist, 2020"}, {"quantity": "isotropic Poisson's ratio", "value": 0.31, "conditions": "from the elastic constants", "source": "assessed by Ulian et al., American Mineralogist, 2020"}, {"quantity": "elastic constant C₁₁", "value": 124, "source": "quoted by Ulian et al., American Mineralogist, 2020"}, {"quantity": "elastic constant C₁₂", "value": 60, "source": "quoted by Ulian et al., American Mineralogist, 2020"}, {"quantity": "elastic constant C₁₃", "value": 45, "source": "quoted by Ulian et al., American Mineralogist, 2020"}, {"quantity": "elastic constant C₃₃", "value": 140, "source": "quoted by Ulian et al., American Mineralogist, 2020"}, {"quantity": "elastic constant C₄₄", "value": 29, "source": "quoted by Ulian et al., American Mineralogist, 2020"}, {"quantity": "elastic constant C₆₆", "value": 32.4, "source": "quoted by Grünwald et al., arXiv:1201.2992, 2012"}], "calculated": {"the local density approximation": [{"method": "LDA", "program": "our DFT code", "structure_from": "LDA", "calculation": "small strains", "values": {"bulk modulus": 86.1, "isotropic shear modulus": 36.7, "isotropic Young's modulus": 96.5, "isotropic Poisson's ratio": 0.313, "elastic constant C₁₁": 138, "elastic constant C₁₂": 65.5, "elastic constant C₁₃": 51.1, "elastic constant C₃₃": 164, "elastic constant C₄₄": 30.6, "elastic constant C₆₆": 36.1}, "minus_measured": {"bulk modulus": 9.7, "isotropic shear modulus": 3.4, "isotropic Young's modulus": 9.2, "isotropic Poisson's ratio": 0.003, "elastic constant C₁₁": 14, "elastic constant C₁₂": 5.5, "elastic constant C₁₃": 6.1, "elastic constant C₃₃": 24, "elastic constant C₄₄": 1.6, "elastic constant C₆₆": 3.7}, "vCPU_hours": 0.076, "longest_run": "Our DFT code, LDA relaxation in a fixed cell for the elastic constants (4 atoms, 320 k-points, 3 steps): 28 s on 4 vCPUs (Intel Xeon)"}], "GGAs": [{"method": "AM05", "program": "VASP 6.6.1", "structure_from": "AM05", "calculation": "small strains", "values": {"bulk modulus": 75.1, "isotropic shear modulus": 34.9, "isotropic Young's modulus": 90.7, "isotropic Poisson's ratio": 0.299, "elastic constant C₁₁": 124, "elastic constant C₁₂": 55.7, "elastic constant C₁₃": 42.4, "elastic constant C₃₃": 146, "elastic constant C₄₄": 29.4, "elastic constant C₆₆": 34.4}, "minus_measured": {"bulk modulus": -1.3, "isotropic shear modulus": 1.6, "isotropic Young's modulus": 3.4, "isotropic Poisson's ratio": -0.011, "elastic constant C₁₁": 0, "elastic constant C₁₂": -4.3, "elastic constant C₁₃": -2.6, "elastic constant C₃₃": 6, "elastic constant C₄₄": 0.4, "elastic constant C₆₆": 2.0}}, {"method": "BLYP", "program": "our DFT code", "structure_from": "BLYP", "calculation": "small strains", "values": {"bulk modulus": 60.1, "isotropic shear modulus": 32.3, "isotropic Young's modulus": 82.1, "isotropic Poisson's ratio": 0.272, "elastic constant C₁₁": 106, "elastic constant C₁₂": 42.5, "elastic constant C₁₃": 30.3, "elastic constant C₃₃": 123, "elastic constant C₄₄": 27.5, "elastic constant C₆₆": 31.7}, "minus_measured": {"bulk modulus": -16.3, "isotropic shear modulus": -1.0, "isotropic Young's modulus": -5.2, "isotropic Poisson's ratio": -0.038, "elastic constant C₁₁": -18, "elastic constant C₁₂": -17.5, "elastic constant C₁₃": -14.7, "elastic constant C₃₃": -17, "elastic constant C₄₄": -1.5, "elastic constant C₆₆": -0.7}, "vCPU_hours": 0.069, "longest_run": "Our DFT code, BLYP relaxation in a fixed cell for the elastic constants (4 atoms, 320 k-points, 3 steps): 30 s on 4 vCPUs (Intel Xeon)"}, {"method": "PBE", "program": "our DFT code", "structure_from": "PBE", "calculation": "small strains", "values": {"bulk modulus": 69.2, "isotropic shear modulus": 32.7, "isotropic Young's modulus": 84.8, "isotropic Poisson's ratio": 0.296, "elastic constant C₁₁": 115, "elastic constant C₁₂": 51.2, "elastic constant C₁₃": 38.6, "elastic constant C₃₃": 136, "elastic constant C₄₄": 27.7, "elastic constant C₆₆": 32.1}, "minus_measured": {"bulk modulus": -7.2, "isotropic shear modulus": -0.6, "isotropic Young's modulus": -2.5, "isotropic Poisson's ratio": -0.014, "elastic constant C₁₁": -9, "elastic constant C₁₂": -8.8, "elastic constant C₁₃": -6.4, "elastic constant C₃₃": -4, "elastic constant C₄₄": -1.3, "elastic constant C₆₆": -0.3}, "vCPU_hours": 0.029, "longest_run": "Our DFT code, PBE relaxation in a fixed cell for the elastic constants (4 atoms, 320 k-points, 3 steps): 9 s on 4 vCPUs (Intel Xeon)"}, {"method": "PBEsol", "program": "our DFT code", "structure_from": "PBEsol", "calculation": "small strains", "values": {"bulk modulus": 78.6, "isotropic shear modulus": 34.1, "isotropic Young's modulus": 89.4, "isotropic Poisson's ratio": 0.31, "elastic constant C₁₁": 126, "elastic constant C₁₂": 59.6, "elastic constant C₁₃": 46.3, "elastic constant C₃₃": 150, "elastic constant C₄₄": 28.6, "elastic constant C₆₆": 33.5}, "minus_measured": {"bulk modulus": 2.2, "isotropic shear modulus": 0.8, "isotropic Young's modulus": 2.1, "isotropic Poisson's ratio": 0.0, "elastic constant C₁₁": 2, "elastic constant C₁₂": -0.4, "elastic constant C₁₃": 1.3, "elastic constant C₃₃": 10, "elastic constant C₄₄": -0.4, "elastic constant C₆₆": 1.1}, "vCPU_hours": 0.06, "longest_run": "Our DFT code, PBEsol relaxation in a fixed cell for the elastic constants (4 atoms, 320 k-points, 3 steps): 24 s on 4 vCPUs (Intel Xeon)"}, {"method": "revPBE", "program": "our DFT code", "structure_from": "revPBE", "calculation": "small strains", "values": {"bulk modulus": 63.6, "isotropic shear modulus": 31.8, "isotropic Young's modulus": 81.8, "isotropic Poisson's ratio": 0.286, "elastic constant C₁₁": 109, "elastic constant C₁₂": 46.1, "elastic constant C₁₃": 34.2, "elastic constant C₃₃": 126, "elastic constant C₄₄": 27.1, "elastic constant C₆₆": 31.2}, "minus_measured": {"bulk modulus": -12.8, "isotropic shear modulus": -1.5, "isotropic Young's modulus": -5.5, "isotropic Poisson's ratio": -0.024, "elastic constant C₁₁": -15, "elastic constant C₁₂": -13.9, "elastic constant C₁₃": -10.8, "elastic constant C₃₃": -14, "elastic constant C₄₄": -1.9, "elastic constant C₆₆": -1.2}, "vCPU_hours": 0.11, "longest_run": "Our DFT code, revPBE relaxation in a fixed cell for the elastic constants (4 atoms, 320 k-points, 3 steps): 36 s on 4 vCPUs (Intel Xeon)"}, {"method": "RPBE", "program": "our DFT code", "structure_from": "RPBE", "calculation": "small strains", "values": {"bulk modulus": 61.8, "isotropic shear modulus": 31.5, "isotropic Young's modulus": 80.7, "isotropic Poisson's ratio": 0.282, "elastic constant C₁₁": 106, "elastic constant C₁₂": 44.5, "elastic constant C₁₃": 32.8, "elastic constant C₃₃": 123, "elastic constant C₄₄": 26.9, "elastic constant C₆₆": 30.9}, "minus_measured": {"bulk modulus": -14.6, "isotropic shear modulus": -1.8, "isotropic Young's modulus": -6.6, "isotropic Poisson's ratio": -0.028, "elastic constant C₁₁": -18, "elastic constant C₁₂": -15.5, "elastic constant C₁₃": -12.2, "elastic constant C₃₃": -17, "elastic constant C₄₄": -2.1, "elastic constant C₆₆": -1.5}, "vCPU_hours": 0.091, "longest_run": "Our DFT code, RPBE relaxation in a fixed cell for the elastic constants (4 atoms, 320 k-points, 3 steps): 36 s on 4 vCPUs (Intel Xeon)"}], "GGAs with dispersion forces": [{"method": "BEEF-vdW", "program": "VASP 6.6.1", "structure_from": "BEEF-vdW", "calculation": "small strains", "values": {"bulk modulus": 66.2, "isotropic shear modulus": 32.2, "isotropic Young's modulus": 83.1, "isotropic Poisson's ratio": 0.291, "elastic constant C₁₁": 112, "elastic constant C₁₂": 48.8, "elastic constant C₁₃": 35.8, "elastic constant C₃₃": 132, "elastic constant C₄₄": 27.2, "elastic constant C₆₆": 31.5}, "minus_measured": {"bulk modulus": -10.2, "isotropic shear modulus": -1.1, "isotropic Young's modulus": -4.2, "isotropic Poisson's ratio": -0.019, "elastic constant C₁₁": -12, "elastic constant C₁₂": -11.2, "elastic constant C₁₃": -9.2, "elastic constant C₃₃": -8, "elastic constant C₄₄": -1.8, "elastic constant C₆₆": -0.9}}, {"method": "optB86b-vdW", "program": "VASP 6.6.1", "structure_from": "optB86b-vdW", "calculation": "small strains", "values": {"bulk modulus": 73.8, "isotropic shear modulus": 32.2, "isotropic Young's modulus": 84.3, "isotropic Poisson's ratio": 0.31, "elastic constant C₁₁": 120, "elastic constant C₁₂": 56.6, "elastic constant C₁₃": 42.6, "elastic constant C₃₃": 142, "elastic constant C₄₄": 26.8, "elastic constant C₆₆": 31.4}, "minus_measured": {"bulk modulus": -2.6, "isotropic shear modulus": -1.1, "isotropic Young's modulus": -3.0, "isotropic Poisson's ratio": 0.0, "elastic constant C₁₁": -4, "elastic constant C₁₂": -3.4, "elastic constant C₁₃": -2.4, "elastic constant C₃₃": 2, "elastic constant C₄₄": -2.2, "elastic constant C₆₆": -1.0}}, {"method": "optB88-vdW", "program": "VASP 6.6.1", "structure_from": "optB88-vdW", "calculation": "small strains", "values": {"bulk modulus": 71.1, "isotropic shear modulus": 32.0, "isotropic Young's modulus": 83.5, "isotropic Poisson's ratio": 0.304, "elastic constant C₁₁": 117, "elastic constant C₁₂": 54.4, "elastic constant C₁₃": 39.9, "elastic constant C₃₃": 139, "elastic constant C₄₄": 26.7, "elastic constant C₆₆": 31.1}, "minus_measured": {"bulk modulus": -5.3, "isotropic shear modulus": -1.3, "isotropic Young's modulus": -3.8, "isotropic Poisson's ratio": -0.006, "elastic constant C₁₁": -7, "elastic constant C₁₂": -5.6, "elastic constant C₁₃": -5.1, "elastic constant C₃₃": -1, "elastic constant C₄₄": -2.3, "elastic constant C₆₆": -1.3}}, {"method": "PBE+D3", "program": "our DFT code", "structure_from": "PBE+D3", "calculation": "small strains", "values": {"bulk modulus": 76.1, "isotropic shear modulus": 32.7, "isotropic Young's modulus": 85.8, "isotropic Poisson's ratio": 0.312, "elastic constant C₁₁": 122, "elastic constant C₁₂": 58.3, "elastic constant C₁₃": 44.5, "elastic constant C₃₃": 147, "elastic constant C₄₄": 27.2, "elastic constant C₆₆": 31.9}, "minus_measured": {"bulk modulus": -0.3, "isotropic shear modulus": -0.6, "isotropic Young's modulus": -1.5, "isotropic Poisson's ratio": 0.002, "elastic constant C₁₁": -2, "elastic constant C₁₂": -1.7, "elastic constant C₁₃": -0.5, "elastic constant C₃₃": 7, "elastic constant C₄₄": -1.8, "elastic constant C₆₆": -0.5}, "vCPU_hours": 0.031, "longest_run": "Our DFT code, PBE+D3 relaxation in a fixed cell for the elastic constants (4 atoms, 320 k-points, 3 steps): 12 s on 4 vCPUs (Intel Xeon)"}, {"method": "rev-vdW-DF2", "program": "VASP 6.6.1", "structure_from": "rev-vdW-DF2", "calculation": "small strains", "values": {"bulk modulus": 72.3, "isotropic shear modulus": 32.4, "isotropic Young's modulus": 84.5, "isotropic Poisson's ratio": 0.305, "elastic constant C₁₁": 118, "elastic constant C₁₂": 55.3, "elastic constant C₁₃": 40.6, "elastic constant C₃₃": 141, "elastic constant C₄₄": 27.0, "elastic constant C₆₆": 31.5}, "minus_measured": {"bulk modulus": -4.1, "isotropic shear modulus": -0.9, "isotropic Young's modulus": -2.8, "isotropic Poisson's ratio": -0.005, "elastic constant C₁₁": -6, "elastic constant C₁₂": -4.7, "elastic constant C₁₃": -4.4, "elastic constant C₃₃": 1, "elastic constant C₄₄": -2.0, "elastic constant C₆₆": -0.9}}, {"method": "revPBE+D3", "program": "our DFT code", "structure_from": "revPBE+D3", "calculation": "small strains", "values": {"bulk modulus": 77.5, "isotropic shear modulus": 31.3, "isotropic Young's modulus": 82.9, "isotropic Poisson's ratio": 0.322, "elastic constant C₁₁": 121, "elastic constant C₁₂": 60.5, "elastic constant C₁₃": 46.5, "elastic constant C₃₃": 149, "elastic constant C₄₄": 25.7, "elastic constant C₆₆": 30.4}, "minus_measured": {"bulk modulus": 1.1, "isotropic shear modulus": -2.0, "isotropic Young's modulus": -4.4, "isotropic Poisson's ratio": 0.012, "elastic constant C₁₁": -3, "elastic constant C₁₂": 0.5, "elastic constant C₁₃": 1.5, "elastic constant C₃₃": 9, "elastic constant C₄₄": -3.3, "elastic constant C₆₆": -2.0}, "vCPU_hours": 0.12, "longest_run": "Our DFT code, revPBE+D3 relaxation in a fixed cell for the elastic constants (4 atoms, 320 k-points, 4 steps): 45 s on 4 vCPUs (Intel Xeon)"}, {"method": "rVV10", "program": "VASP 6.6.1", "structure_from": "rVV10", "calculation": "small strains", "values": {"bulk modulus": 70.0, "isotropic shear modulus": 31.7, "isotropic Young's modulus": 82.7, "isotropic Poisson's ratio": 0.303, "elastic constant C₁₁": 115, "elastic constant C₁₂": 53.2, "elastic constant C₁₃": 39.0, "elastic constant C₃₃": 137, "elastic constant C₄₄": 26.4, "elastic constant C₆₆": 30.9}, "minus_measured": {"bulk modulus": -6.4, "isotropic shear modulus": -1.6, "isotropic Young's modulus": -4.6, "isotropic Poisson's ratio": -0.007, "elastic constant C₁₁": -9, "elastic constant C₁₂": -6.8, "elastic constant C₁₃": -6.0, "elastic constant C₃₃": -3, "elastic constant C₄₄": -2.6, "elastic constant C₆₆": -1.5}}, {"method": "vdW-DF-cx", "program": "VASP 6.6.1", "structure_from": "vdW-DF-cx", "calculation": "small strains", "values": {"bulk modulus": 76.2, "isotropic shear modulus": 32.3, "isotropic Young's modulus": 84.9, "isotropic Poisson's ratio": 0.314, "elastic constant C₁₁": 122, "elastic constant C₁₂": 58.7, "elastic constant C₁₃": 45.0, "elastic constant C₃₃": 145, "elastic constant C₄₄": 26.9, "elastic constant C₆₆": 31.5}, "minus_measured": {"bulk modulus": -0.2, "isotropic shear modulus": -1.0, "isotropic Young's modulus": -2.4, "isotropic Poisson's ratio": 0.004, "elastic constant C₁₁": -2, "elastic constant C₁₂": -1.3, "elastic constant C₁₃": 0.0, "elastic constant C₃₃": 5, "elastic constant C₄₄": -2.1, "elastic constant C₆₆": -0.9}}, {"method": "vdW-DF2", "program": "VASP 6.6.1", "structure_from": "vdW-DF2", "calculation": "small strains", "values": {"bulk modulus": 58.1, "isotropic shear modulus": 29.7, "isotropic Young's modulus": 76.0, "isotropic Poisson's ratio": 0.282, "elastic constant C₁₁": 100, "elastic constant C₁₂": 42.3, "elastic constant C₁₃": 29.9, "elastic constant C₃₃": 118, "elastic constant C₄₄": 24.9, "elastic constant C₆₆": 29.1}, "minus_measured": {"bulk modulus": -18.3, "isotropic shear modulus": -3.6, "isotropic Young's modulus": -11.3, "isotropic Poisson's ratio": -0.028, "elastic constant C₁₁": -24, "elastic constant C₁₂": -17.7, "elastic constant C₁₃": -15.1, "elastic constant C₃₃": -22, "elastic constant C₄₄": -4.1, "elastic constant C₆₆": -3.3}}, {"method": "vdW-DF3-opt2", "program": "VASP 6.6.1", "structure_from": "vdW-DF3-opt2", "calculation": "small strains", "values": {"bulk modulus": 73.8, "isotropic shear modulus": 32.6, "isotropic Young's modulus": 85.1, "isotropic Poisson's ratio": 0.308, "elastic constant C₁₁": 120, "elastic constant C₁₂": 56.4, "elastic constant C₁₃": 42.2, "elastic constant C₃₃": 142, "elastic constant C₄₄": 27.1, "elastic constant C₆₆": 31.8}, "minus_measured": {"bulk modulus": -2.6, "isotropic shear modulus": -0.7, "isotropic Young's modulus": -2.2, "isotropic Poisson's ratio": -0.002, "elastic constant C₁₁": -4, "elastic constant C₁₂": -3.6, "elastic constant C₁₃": -2.8, "elastic constant C₃₃": 2, "elastic constant C₄₄": -1.9, "elastic constant C₆₆": -0.6}}], "meta-GGAs": [{"method": "LAK", "program": "VASP 6.6.1", "structure_from": "LAK", "calculation": "small strains", "values": {"bulk modulus": 79.2, "isotropic shear modulus": 39.6, "isotropic Young's modulus": 102, "isotropic Poisson's ratio": 0.286, "elastic constant C₁₁": 140, "elastic constant C₁₂": 58.3, "elastic constant C₁₃": 40.7, "elastic constant C₃₃": 154, "elastic constant C₄₄": 32.1, "elastic constant C₆₆": 40.6}, "minus_measured": {"bulk modulus": 2.8, "isotropic shear modulus": 6.3, "isotropic Young's modulus": 15, "isotropic Poisson's ratio": -0.024, "elastic constant C₁₁": 16, "elastic constant C₁₂": -1.7, "elastic constant C₁₃": -4.3, "elastic constant C₃₃": 14, "elastic constant C₄₄": 3.1, "elastic constant C₆₆": 8.2}}, {"method": "MS2", "program": "VASP 6.6.1", "structure_from": "MS2", "calculation": "small strains", "values": {"bulk modulus": 80.5, "isotropic shear modulus": 34.6, "isotropic Young's modulus": 90.8, "isotropic Poisson's ratio": 0.312, "elastic constant C₁₁": 129, "elastic constant C₁₂": 61.6, "elastic constant C₁₃": 47.6, "elastic constant C₃₃": 152, "elastic constant C₄₄": 29.1, "elastic constant C₆₆": 33.8}, "minus_measured": {"bulk modulus": 4.1, "isotropic shear modulus": 1.3, "isotropic Young's modulus": 3.5, "isotropic Poisson's ratio": 0.002, "elastic constant C₁₁": 5, "elastic constant C₁₂": 1.6, "elastic constant C₁₃": 2.6, "elastic constant C₃₃": 12, "elastic constant C₄₄": 0.1, "elastic constant C₆₆": 1.4}}, {"method": "OFR2", "program": "VASP 6.6.1", "structure_from": "OFR2", "calculation": "small strains", "values": {"bulk modulus": 79.8, "isotropic shear modulus": 33.4, "isotropic Young's modulus": 88.0, "isotropic Poisson's ratio": 0.316, "elastic constant C₁₁": 125, "elastic constant C₁₂": 59.7, "elastic constant C₁₃": 49.3, "elastic constant C₃₃": 152, "elastic constant C₄₄": 28.1, "elastic constant C₆₆": 32.8}, "minus_measured": {"bulk modulus": 3.4, "isotropic shear modulus": 0.1, "isotropic Young's modulus": 0.7, "isotropic Poisson's ratio": 0.006, "elastic constant C₁₁": 1, "elastic constant C₁₂": -0.3, "elastic constant C₁₃": 4.3, "elastic constant C₃₃": 12, "elastic constant C₄₄": -0.9, "elastic constant C₆₆": 0.4}}, {"method": "revTPSS", "program": "VASP 6.6.1", "structure_from": "revTPSS", "calculation": "small strains", "values": {"bulk modulus": 72.5, "isotropic shear modulus": 30.7, "isotropic Young's modulus": 80.7, "isotropic Poisson's ratio": 0.314, "elastic constant C₁₁": 115, "elastic constant C₁₂": 55.3, "elastic constant C₁₃": 43.7, "elastic constant C₃₃": 136, "elastic constant C₄₄": 25.9, "elastic constant C₆₆": 30.0}, "minus_measured": {"bulk modulus": -3.9, "isotropic shear modulus": -2.6, "isotropic Young's modulus": -6.6, "isotropic Poisson's ratio": 0.004, "elastic constant C₁₁": -9, "elastic constant C₁₂": -4.7, "elastic constant C₁₃": -1.3, "elastic constant C₃₃": -4, "elastic constant C₄₄": -3.1, "elastic constant C₆₆": -2.4}}, {"method": "r²SCAN", "program": "our DFT code", "structure_from": "r²SCAN", "calculation": "small strains", "values": {"bulk modulus": 78.2, "isotropic shear modulus": 35.3, "isotropic Young's modulus": 92.0, "isotropic Poisson's ratio": 0.304, "elastic constant C₁₁": 128, "elastic constant C₁₂": 58.8, "elastic constant C₁₃": 44.8, "elastic constant C₃₃": 152, "elastic constant C₄₄": 29.6, "elastic constant C₆₆": 34.5}, "minus_measured": {"bulk modulus": 1.8, "isotropic shear modulus": 2.0, "isotropic Young's modulus": 4.7, "isotropic Poisson's ratio": -0.006, "elastic constant C₁₁": 4, "elastic constant C₁₂": -1.2, "elastic constant C₁₃": -0.2, "elastic constant C₃₃": 12, "elastic constant C₄₄": 0.6, "elastic constant C₆₆": 2.1}, "vCPU_hours": 0.048, "longest_run": "Our DFT code, r²SCAN relaxation in a fixed cell for the elastic constants (4 atoms, 320 k-points, 3 steps): 15 s on 4 vCPUs (Intel Xeon 6975P-C)"}, {"method": "r²SCAN", "program": "VASP 6.6.1", "structure_from": "r²SCAN", "calculation": "small strains", "values": {"bulk modulus": 78.1, "isotropic shear modulus": 34.8, "isotropic Young's modulus": 90.9, "isotropic Poisson's ratio": 0.306, "elastic constant C₁₁": 127, "elastic constant C₁₂": 58.7, "elastic constant C₁₃": 45.5, "elastic constant C₃₃": 150, "elastic constant C₄₄": 29.3, "elastic constant C₆₆": 34.1}, "minus_measured": {"bulk modulus": 1.7, "isotropic shear modulus": 1.5, "isotropic Young's modulus": 3.6, "isotropic Poisson's ratio": -0.004, "elastic constant C₁₁": 3, "elastic constant C₁₂": -1.3, "elastic constant C₁₃": 0.5, "elastic constant C₃₃": 10, "elastic constant C₄₄": 0.3, "elastic constant C₆₆": 1.7}}, {"method": "r²SCAN+D3", "program": "our DFT code", "structure_from": "r²SCAN+D3", "calculation": "small strains", "values": {"bulk modulus": 81.1, "isotropic shear modulus": 35.2, "isotropic Young's modulus": 92.4, "isotropic Poisson's ratio": 0.31, "elastic constant C₁₁": 131, "elastic constant C₁₂": 61.9, "elastic constant C₁₃": 47.4, "elastic constant C₃₃": 156, "elastic constant C₄₄": 29.5, "elastic constant C₆₆": 34.4}, "minus_measured": {"bulk modulus": 4.7, "isotropic shear modulus": 1.9, "isotropic Young's modulus": 5.1, "isotropic Poisson's ratio": 0.0, "elastic constant C₁₁": 7, "elastic constant C₁₂": 1.9, "elastic constant C₁₃": 2.4, "elastic constant C₃₃": 16, "elastic constant C₄₄": 0.5, "elastic constant C₆₆": 2.0}, "vCPU_hours": 0.18, "longest_run": "Our DFT code, r²SCAN+D3 relaxation in a fixed cell for the elastic constants (4 atoms, 320 k-points, 3 steps): 74 s on 4 vCPUs (Intel Xeon)"}, {"method": "r²SCAN+D4", "program": "our DFT code", "structure_from": "r²SCAN+D4", "calculation": "small strains", "values": {"bulk modulus": 80.4, "isotropic shear modulus": 35.3, "isotropic Young's modulus": 92.4, "isotropic Poisson's ratio": 0.309, "elastic constant C₁₁": 130, "elastic constant C₁₂": 61.1, "elastic constant C₁₃": 46.7, "elastic constant C₃₃": 155, "elastic constant C₄₄": 29.6, "elastic constant C₆₆": 34.5}, "minus_measured": {"bulk modulus": 4.0, "isotropic shear modulus": 2.0, "isotropic Young's modulus": 5.1, "isotropic Poisson's ratio": -0.001, "elastic constant C₁₁": 6, "elastic constant C₁₂": 1.1, "elastic constant C₁₃": 1.7, "elastic constant C₃₃": 15, "elastic constant C₄₄": 0.6, "elastic constant C₆₆": 2.1}, "vCPU_hours": 0.17, "longest_run": "Our DFT code, r²SCAN+D4 relaxation in a fixed cell for the elastic constants (4 atoms, 320 k-points, 3 steps): 57 s on 4 vCPUs (Intel Xeon)"}, {"method": "r²SCAN+rVV10", "program": "our DFT code", "structure_from": "r²SCAN+rVV10", "calculation": "small strains", "values": {"bulk modulus": 81.0, "isotropic shear modulus": 34.8, "isotropic Young's modulus": 91.3, "isotropic Poisson's ratio": 0.312, "elastic constant C₁₁": 130, "elastic constant C₁₂": 62.0, "elastic constant C₁₃": 47.6, "elastic constant C₃₃": 156, "elastic constant C₄₄": 29.0, "elastic constant C₆₆": 33.9}, "minus_measured": {"bulk modulus": 4.6, "isotropic shear modulus": 1.5, "isotropic Young's modulus": 4.0, "isotropic Poisson's ratio": 0.002, "elastic constant C₁₁": 6, "elastic constant C₁₂": 2.0, "elastic constant C₁₃": 2.6, "elastic constant C₃₃": 16, "elastic constant C₄₄": 0.0, "elastic constant C₆₆": 1.5}, "vCPU_hours": 0.3, "longest_run": "Our DFT code, r²SCAN+rVV10 relaxation in a fixed cell for the elastic constants (4 atoms, 320 k-points, 3 steps): 85 s on 4 vCPUs (Intel Xeon)"}], "hybrid functionals": [{"method": "B3LYP", "program": "our DFT code", "structure_from": "B3LYP", "calculation": "small strains in a hybrid", "notes": ["Our DFT code strained the relaxed crystal in B3LYP. Its stresses are corrected for a coarse k-mesh by runs of r²SCAN."], "values": {"bulk modulus": 67.8, "isotropic shear modulus": 34.7, "isotropic Young's modulus": 88.8, "isotropic Poisson's ratio": 0.282, "elastic constant C₁₁": 117, "elastic constant C₁₂": 48.7, "elastic constant C₁₃": 35.8, "elastic constant C₃₃": 136, "elastic constant C₄₄": 29.6, "elastic constant C₆₆": 34.0}, "minus_measured": {"bulk modulus": -8.6, "isotropic shear modulus": 1.4, "isotropic Young's modulus": 1.5, "isotropic Poisson's ratio": -0.028, "elastic constant C₁₁": -7, "elastic constant C₁₂": -11.3, "elastic constant C₁₃": -9.2, "elastic constant C₃₃": -4, "elastic constant C₄₄": 0.6, "elastic constant C₆₆": 1.6}, "vCPU_hours": 0.41, "longest_run": "Our DFT code, B3LYP relaxation in a fixed cell for the elastic constants (4 atoms, 75 k-points, 3 steps): 27 s on 16 vCPUs (AMD EPYC)"}, {"method": "HSE06", "program": "our DFT code", "structure_from": "HSE06", "calculation": "small strains in HSE06", "notes": ["Our DFT code strained the relaxed crystal in HSE06. Its stresses are corrected for a coarse k-mesh by runs of r²SCAN."], "values": {"bulk modulus": 74.7, "isotropic shear modulus": 34.1, "isotropic Young's modulus": 88.8, "isotropic Poisson's ratio": 0.302, "elastic constant C₁₁": 122, "elastic constant C₁₂": 55.6, "elastic constant C₁₃": 43.3, "elastic constant C₃₃": 143, "elastic constant C₄₄": 29.1, "elastic constant C₆₆": 33.5}, "minus_measured": {"bulk modulus": -1.7, "isotropic shear modulus": 0.8, "isotropic Young's modulus": 1.5, "isotropic Poisson's ratio": -0.008, "elastic constant C₁₁": -2, "elastic constant C₁₂": -4.4, "elastic constant C₁₃": -1.7, "elastic constant C₃₃": 3, "elastic constant C₄₄": 0.1, "elastic constant C₆₆": 1.1}, "vCPU_hours": 0.58, "longest_run": "Our DFT code, r²SCAN relaxation in a fixed cell for the elastic constants (4 atoms, 320 k-points, 3 steps): 2.0 min on 4 vCPUs (Intel Xeon)"}, {"method": "HSE06+D3", "program": "our DFT code", "structure_from": "HSE06+D3", "calculation": "small strains in HSE06", "notes": ["Our DFT code strained the relaxed crystal in HSE06+D3. Its stresses are corrected for a coarse k-mesh by runs of r²SCAN+rVV10."], "values": {"bulk modulus": 81.7, "isotropic shear modulus": 34.2, "isotropic Young's modulus": 90.0, "isotropic Poisson's ratio": 0.316, "elastic constant C₁₁": 130, "elastic constant C₁₂": 63.3, "elastic constant C₁₃": 48.7, "elastic constant C₃₃": 154, "elastic constant C₄₄": 28.5, "elastic constant C₆₆": 33.4}, "minus_measured": {"bulk modulus": 5.3, "isotropic shear modulus": 0.9, "isotropic Young's modulus": 2.7, "isotropic Poisson's ratio": 0.006, "elastic constant C₁₁": 6, "elastic constant C₁₂": 3.3, "elastic constant C₁₃": 3.7, "elastic constant C₃₃": 14, "elastic constant C₄₄": -0.5, "elastic constant C₆₆": 1.0}, "vCPU_hours": 0.58, "longest_run": "Our DFT code, r²SCAN+rVV10 relaxation in a fixed cell for the elastic constants (4 atoms, 320 k-points, 3 steps): 74 s on 4 vCPUs (Intel Xeon)"}, {"method": "HSEsol", "program": "our DFT code", "structure_from": "HSEsol", "calculation": "small strains in a hybrid", "notes": ["Our DFT code strained the relaxed crystal in HSEsol. Its stresses are corrected for a coarse k-mesh by runs of r²SCAN."], "values": {"bulk modulus": 81.3, "isotropic shear modulus": 35.1, "isotropic Young's modulus": 92.1, "isotropic Poisson's ratio": 0.311, "elastic constant C₁₁": 130, "elastic constant C₁₂": 61.8, "elastic constant C₁₃": 48.5, "elastic constant C₃₃": 154, "elastic constant C₄₄": 29.7, "elastic constant C₆₆": 34.3}, "minus_measured": {"bulk modulus": 4.9, "isotropic shear modulus": 1.8, "isotropic Young's modulus": 4.8, "isotropic Poisson's ratio": 0.001, "elastic constant C₁₁": 6, "elastic constant C₁₂": 1.8, "elastic constant C₁₃": 3.5, "elastic constant C₃₃": 14, "elastic constant C₄₄": 0.7, "elastic constant C₆₆": 1.9}, "vCPU_hours": 0.23, "longest_run": "Our DFT code, r²SCAN relaxation in a fixed cell for the elastic constants (4 atoms, 320 k-points, 3 steps): 19 s on 4 vCPUs (AMD EPYC)"}, {"method": "PBE0", "program": "our DFT code", "structure_from": "PBE0", "calculation": "small strains in a hybrid", "notes": ["Our DFT code strained the relaxed crystal in PBE0. Its stresses are corrected for a coarse k-mesh by runs of r²SCAN."], "values": {"bulk modulus": 75.7, "isotropic shear modulus": 34.4, "isotropic Young's modulus": 89.6, "isotropic Poisson's ratio": 0.303, "elastic constant C₁₁": 124, "elastic constant C₁₂": 56.4, "elastic constant C₁₃": 44.1, "elastic constant C₃₃": 145, "elastic constant C₄₄": 29.3, "elastic constant C₆₆": 33.8}, "minus_measured": {"bulk modulus": -0.7, "isotropic shear modulus": 1.1, "isotropic Young's modulus": 2.3, "isotropic Poisson's ratio": -0.007, "elastic constant C₁₁": 0, "elastic constant C₁₂": -3.6, "elastic constant C₁₃": -0.9, "elastic constant C₃₃": 5, "elastic constant C₄₄": 0.3, "elastic constant C₆₆": 1.4}, "vCPU_hours": 0.34, "longest_run": "Our DFT code, PBE0 relaxation in a fixed cell for the elastic constants (4 atoms, 75 k-points, 2 steps): 21 s on 16 vCPUs (Intel Xeon)"}, {"method": "r²SCAN0", "program": "our DFT code", "structure_from": "r²SCAN0", "calculation": "small strains in a hybrid", "notes": ["Our DFT code strained the relaxed crystal in r²SCAN0. Its stresses are corrected for a coarse k-mesh by runs of r²SCAN."], "values": {"bulk modulus": 80.7, "isotropic shear modulus": 35.7, "isotropic Young's modulus": 93.2, "isotropic Poisson's ratio": 0.307, "elastic constant C₁₁": 131, "elastic constant C₁₂": 61.1, "elastic constant C₁₃": 47.3, "elastic constant C₃₃": 154, "elastic constant C₄₄": 30.2, "elastic constant C₆₆": 34.8}, "minus_measured": {"bulk modulus": 4.3, "isotropic shear modulus": 2.4, "isotropic Young's modulus": 5.9, "isotropic Poisson's ratio": -0.003, "elastic constant C₁₁": 7, "elastic constant C₁₂": 1.1, "elastic constant C₁₃": 2.3, "elastic constant C₃₃": 14, "elastic constant C₄₄": 1.2, "elastic constant C₆₆": 2.4}, "vCPU_hours": 0.55, "longest_run": "Our DFT code, r²SCAN0 relaxation in a fixed cell for the elastic constants (4 atoms, 75 k-points, 3 steps): 43 s on 16 vCPUs (AMD EPYC)"}, {"method": "r²SCANh", "program": "our DFT code", "structure_from": "r²SCANh", "calculation": "small strains in a hybrid", "notes": ["Our DFT code strained the relaxed crystal in r²SCANh. Its stresses are corrected for a coarse k-mesh by runs of r²SCAN."], "values": {"bulk modulus": 79.2, "isotropic shear modulus": 35.5, "isotropic Young's modulus": 92.6, "isotropic Poisson's ratio": 0.305, "elastic constant C₁₁": 129, "elastic constant C₁₂": 59.7, "elastic constant C₁₃": 45.8, "elastic constant C₃₃": 153, "elastic constant C₄₄": 29.9, "elastic constant C₆₆": 34.7}, "minus_measured": {"bulk modulus": 2.8, "isotropic shear modulus": 2.2, "isotropic Young's modulus": 5.3, "isotropic Poisson's ratio": -0.005, "elastic constant C₁₁": 5, "elastic constant C₁₂": -0.3, "elastic constant C₁₃": 0.8, "elastic constant C₃₃": 13, "elastic constant C₄₄": 0.9, "elastic constant C₆₆": 2.3}, "vCPU_hours": 0.3, "longest_run": "Our DFT code, r²SCAN relaxation in a fixed cell for the elastic constants (4 atoms, 320 k-points, 3 steps): 19 s on 4 vCPUs (AMD EPYC)"}]}, "without_a_value": [{"methods": ["small strains, on SCAN in VASP"], "why": "It ran, and gave no value of this that we count. Its report says: Stiffness: no reliable result. Two cells with opposite strains lie on average 0.06 meV per atom lower than they would if their stress were linear in the strain, so the stresses give no reliable elastic constants. That happens where the atoms are about to shift off their places, and any strain of that kind tips them."}]}